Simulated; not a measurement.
{"formula": "ErCl3", "space_group": "C2/m", "property": "cell", "units": {"volume": "Å³ per atom", "a": "Å", "b": "Å", "c": "Å", "β": "degrees"}, "notes": ["The measured volume is a single paper's, mostly at room temperature, and other papers' can differ from it by 1 or 2%.", "A calculated cell leaves out zero-point and thermal expansion, unless its method names them.", "The starting structure is a measured one from the Crystallography Open Database, with 8 atoms in the primitive cell.", "Our PAW files hold the 4f electrons of Er in the core, as those of a trivalent ion, so its 4f moments and levels are left out unless a method treats that shell by name.", "The measured cell has been carried to the calculated one's setting, which needn't be its paper's.", "A method without structure_from relaxed the crystal itself. Its time sums all of its runs on this crystal, with any search of magnetic orders. A method with structure_from starts from that ground state, whose runs its time leaves out, and so does one with relaxed_again_from, which then relaxes the crystal by its own method. Runs on elements and free atoms, which many crystals share, are mostly left out too. Machines differ, so like runs' times can differ severalfold. K-points are counted before symmetry."], "caution": "Some of these results are doubtful; see the notes after them.", "measured": [{"quantity": "volume", "value": 29.5, "conditions": "at an unlisted temperature", "source": "European Physical Journal B, 2000; COD 6000034"}, {"quantity": "a", "value": 6.804, "conditions": "at an unlisted temperature", "source": "European Physical Journal B, 2000; COD 6000034"}, {"quantity": "b", "value": 11.746, "conditions": "at an unlisted temperature", "source": "European Physical Journal B, 2000; COD 6000034"}, {"quantity": "c", "value": 6.319, "conditions": "at an unlisted temperature", "source": "European Physical Journal B, 2000; COD 6000034"}, {"quantity": "β", "value": 110.85, "conditions": "at an unlisted temperature", "source": "European Physical Journal B, 2000; COD 6000034"}], "calculated": {"learned potentials": [{"method": "MACE-MPA-0 (a learned potential that was trained on PBE), at its own relaxed structure and not DFT's", "program": "UPET 0.3.1; MACE 0.3.16; ASE 3.30", "calculation": "a look by learned potentials", "notes": ["If its parts are held together only weakly, the volume can be far off, since the energy then changes little with the gaps between them and no potential has dispersion."], "values": {"volume": 35.12}, "minus_measured": {"volume": 5.62}, "vCPU_hours": 0.17, "longest_run": "The learned potentials MACE-MPA-0, PET-MAD, PET-OMat and PET-OMATPES, relaxation in each (4 atoms): 31 s on 4 vCPUs (AMD EPYC)", "time_is_shared_with": ["PET-OMat"]}, {"method": "PET-OMat (a learned potential that was trained on PBE), at its own relaxed structure and not DFT's", "program": "UPET 0.3.1; MACE 0.3.16; ASE 3.30", "calculation": "a look by learned potentials", "notes": ["If its parts are held together only weakly, the volume can be far off, since the energy then changes little with the gaps between them and no potential has dispersion."], "values": {"volume": 35.28}, "minus_measured": {"volume": 5.78}, "vCPU_hours": 0.17, "longest_run": "The learned potentials MACE-MPA-0, PET-MAD, PET-OMat and PET-OMATPES, relaxation in each (4 atoms): 31 s on 4 vCPUs (AMD EPYC)", "time_is_shared_with": ["MACE-MPA-0"]}], "the local density approximation": [{"method": "LDA", "program": "our DFT code", "values": {"volume": 27.39, "a": 6.657, "b": 11.453, "c": 6.152, "β": 110.92}, "minus_measured": {"volume": -2.11, "a": -0.147, "b": -0.293, "c": -0.167, "β": 0.07}, "volume_above_measured_percent": -7.2, "vCPU_hours": 0.1, "longest_run": "Our DFT code, LDA relaxation (8 atoms, 32 k-points, 13 steps): 25 s on 4 vCPUs (AMD EPYC)"}], "GGAs": [{"method": "AM05", "program": "VASP 6.6.1", "caution": "Some of these results are doubtful; see the notes after them.", "values": {"volume": 49.33}, "minus_measured": {"volume": 19.83}, "volume_above_measured_percent": 67.2}, {"method": "BLYP", "program": "our DFT code", "caution": "Some of these results are doubtful; see the notes after them.", "values": {"volume": 59.16}, "minus_measured": {"volume": 29.66}, "volume_above_measured_percent": 100.6, "vCPU_hours": 0.58, "longest_run": "Our DFT code, BLYP relaxation, unconverged (8 atoms, 32 k-points, 31 steps): 1.9 min on 4 vCPUs (Intel Xeon)"}, {"method": "PBE", "program": "VASP 6.6.1", "values": {"volume": 35.24, "a": 6.903, "b": 11.947, "c": 7.196, "β": 108.19}, "minus_measured": {"volume": 5.74, "a": 0.099, "b": 0.201, "c": 0.877, "β": -2.66}, "volume_above_measured_percent": 19.5}, {"method": "PBE", "program": "our DFT code", "values": {"volume": 35.26, "a": 6.904, "b": 11.95, "c": 7.196, "β": 108.17}, "minus_measured": {"volume": 5.76, "a": 0.1, "b": 0.204, "c": 0.877, "β": -2.68}, "volume_above_measured_percent": 19.5, "vCPU_hours": 0.12, "longest_run": "Our DFT code, PBE relaxation (8 atoms, 32 k-points, 16 steps): 29 s on 4 vCPUs (AMD EPYC)"}, {"method": "PBEsol", "program": "our DFT code", "values": {"volume": 31.83, "a": 6.78, "b": 11.725, "c": 6.767, "β": 108.77}, "minus_measured": {"volume": 2.33, "a": -0.024, "b": -0.021, "c": 0.448, "β": -2.08}, "volume_above_measured_percent": 7.9, "vCPU_hours": 0.11, "longest_run": "Our DFT code, PBEsol relaxation (8 atoms, 32 k-points, 17 steps): 29 s on 4 vCPUs (AMD EPYC)"}, {"method": "PBEsol", "program": "VASP 6.6.1", "values": {"volume": 31.81, "a": 6.778, "b": 11.725, "c": 6.765, "β": 108.81}, "minus_measured": {"volume": 2.31, "a": -0.026, "b": -0.021, "c": 0.446, "β": -2.04}, "volume_above_measured_percent": 7.8}, {"method": "revPBE", "program": "our DFT code", "caution": "Some of these results are doubtful; see the notes after them.", "values": {"volume": 44.93, "a": 7.007, "b": 12.139, "c": 8.77, "β": 105.49}, "minus_measured": {"volume": 15.43, "a": 0.203, "b": 0.393, "c": 2.451, "β": -5.36}, "volume_above_measured_percent": 52.3, "vCPU_hours": 0.66, "longest_run": "Our DFT code, revPBE relaxation, unconverged (8 atoms, 108 k-points, 30 steps): 1.8 min on 16 vCPUs (Intel Xeon)"}, {"method": "RPBE", "program": "our DFT code", "caution": "Some of these results are doubtful; see the notes after them.", "values": {"volume": 38.96, "a": 7.024, "b": 12.161, "c": 7.654, "β": 107.58}, "minus_measured": {"volume": 9.46, "a": 0.22, "b": 0.415, "c": 1.335, "β": -3.27}, "volume_above_measured_percent": 32.1, "vCPU_hours": 0.15, "longest_run": "Our DFT code, RPBE relaxation (8 atoms, 32 k-points, 14 steps): 47 s on 4 vCPUs (Intel Xeon)"}], "GGAs with dispersion forces": [{"method": "BEEF-vdW", "program": "VASP 6.6.1", "values": {"volume": 31.93, "a": 6.892, "b": 11.896, "c": 6.643, "β": 110.31}, "minus_measured": {"volume": 2.43, "a": 0.088, "b": 0.15, "c": 0.324, "β": -0.54}, "volume_above_measured_percent": 8.2}, {"method": "optB86b-vdW", "program": "VASP 6.6.1", "values": {"volume": 29.06, "a": 6.74, "b": 11.637, "c": 6.339, "β": 110.75}, "minus_measured": {"volume": -0.44, "a": -0.064, "b": -0.109, "c": 0.02, "β": -0.1}, "volume_above_measured_percent": -1.5}, {"method": "optB88-vdW", "program": "VASP 6.6.1", "values": {"volume": 29.16, "a": 6.763, "b": 11.673, "c": 6.325, "β": 110.9}, "minus_measured": {"volume": -0.34, "a": -0.041, "b": -0.073, "c": 0.006, "β": 0.05}, "volume_above_measured_percent": -1.1}, {"method": "PBE+D3", "program": "our DFT code", "values": {"volume": 29.56, "a": 6.776, "b": 11.691, "c": 6.378, "β": 110.62}, "minus_measured": {"volume": 0.06, "a": -0.028, "b": -0.055, "c": 0.059, "β": -0.23}, "volume_above_measured_percent": 0.2, "vCPU_hours": 0.13, "longest_run": "Our DFT code, PBE+D3 relaxation (8 atoms, 32 k-points, 11 steps): 31 s on 4 vCPUs (Intel Xeon)"}, {"method": "rev-vdW-DF2", "program": "VASP 6.6.1", "values": {"volume": 29.3, "a": 6.76, "b": 11.666, "c": 6.356, "β": 110.71}, "minus_measured": {"volume": -0.2, "a": -0.044, "b": -0.08, "c": 0.037, "β": -0.14}, "volume_above_measured_percent": -0.7}, {"method": "revPBE+D3", "program": "our DFT code", "values": {"volume": 28.95, "a": 6.748, "b": 11.651, "c": 6.306, "β": 110.91}, "minus_measured": {"volume": -0.55, "a": -0.056, "b": -0.095, "c": -0.013, "β": 0.06}, "volume_above_measured_percent": -1.9, "vCPU_hours": 0.087, "longest_run": "Our DFT code, revPBE+D3 relaxation (8 atoms, 32 k-points, 10 steps): 18 s on 4 vCPUs (AMD EPYC)"}, {"method": "rVV10", "program": "VASP 6.6.1", "values": {"volume": 29.24, "a": 6.807, "b": 11.736, "c": 6.281, "β": 111.18}, "minus_measured": {"volume": -0.26, "a": 0.003, "b": -0.01, "c": -0.038, "β": 0.33}, "volume_above_measured_percent": -0.9}, {"method": "vdW-DF-cx", "program": "VASP 6.6.1", "values": {"volume": 29.86, "a": 6.742, "b": 11.654, "c": 6.481, "β": 110.22}, "minus_measured": {"volume": 0.36, "a": -0.062, "b": -0.092, "c": 0.162, "β": -0.63}, "volume_above_measured_percent": 1.2}, {"method": "vdW-DF2", "program": "VASP 6.6.1", "values": {"volume": 31.29, "a": 6.941, "b": 11.969, "c": 6.457, "β": 111.01}, "minus_measured": {"volume": 1.79, "a": 0.137, "b": 0.223, "c": 0.138, "β": 0.16}, "volume_above_measured_percent": 6.1}, {"method": "vdW-DF3-opt2", "program": "VASP 6.6.1", "values": {"volume": 28.75, "a": 6.734, "b": 11.618, "c": 6.293, "β": 110.9}, "minus_measured": {"volume": -0.75, "a": -0.07, "b": -0.128, "c": -0.026, "β": 0.05}, "volume_above_measured_percent": -2.5}], "meta-GGAs": [{"method": "LAK", "program": "VASP 6.6.1", "values": {"volume": 29.94, "a": 6.853, "b": 11.816, "c": 6.326, "β": 110.73}, "minus_measured": {"volume": 0.44, "a": 0.049, "b": 0.07, "c": 0.007, "β": -0.12}, "volume_above_measured_percent": 1.5}, {"method": "MS2", "program": "VASP 6.6.1", "values": {"volume": 31.96, "a": 6.818, "b": 11.785, "c": 6.732, "β": 109.05}, "minus_measured": {"volume": 2.46, "a": 0.014, "b": 0.039, "c": 0.413, "β": -1.8}, "volume_above_measured_percent": 8.3}, {"method": "revTPSS", "program": "VASP 6.6.1", "caution": "Some of these results are doubtful; see the notes after them.", "values": {"volume": 37.83, "a": 6.872, "b": 11.9, "c": 7.731, "β": 106.79}, "minus_measured": {"volume": 8.33, "a": 0.068, "b": 0.154, "c": 1.412, "β": -4.06}, "volume_above_measured_percent": 28.2}, {"method": "r²SCAN", "program": "our DFT code", "values": {"volume": 31.13, "a": 6.823, "b": 11.787, "c": 6.579, "β": 109.69}, "minus_measured": {"volume": 1.63, "a": 0.019, "b": 0.041, "c": 0.26, "β": -1.16}, "volume_above_measured_percent": 5.6, "vCPU_hours": 0.092, "longest_run": "Our DFT code, r²SCAN relaxation (8 atoms, 32 k-points, 7 steps): 9 s on 4 vCPUs (AMD EPYC)"}, {"method": "r²SCAN", "program": "VASP 6.6.1", "values": {"volume": 31.06, "a": 6.818, "b": 11.778, "c": 6.573, "β": 109.69}, "minus_measured": {"volume": 1.56, "a": 0.014, "b": 0.032, "c": 0.254, "β": -1.16}, "volume_above_measured_percent": 5.3}, {"method": "r²SCAN+D3", "program": "our DFT code", "values": {"volume": 29.42, "a": 6.764, "b": 11.675, "c": 6.366, "β": 110.55}, "minus_measured": {"volume": -0.08, "a": -0.04, "b": -0.071, "c": 0.047, "β": -0.3}, "volume_above_measured_percent": -0.3, "vCPU_hours": 0.094, "longest_run": "Our DFT code, r²SCAN+D3 single point (8 atoms, 32 k-points, spin-polarised): 11 s on 4 vCPUs (Intel Xeon)"}, {"method": "r²SCAN+D4", "program": "our DFT code", "values": {"volume": 29.91, "a": 6.784, "b": 11.712, "c": 6.422, "β": 110.33}, "minus_measured": {"volume": 0.41, "a": -0.02, "b": -0.034, "c": 0.103, "β": -0.52}, "volume_above_measured_percent": 1.4, "vCPU_hours": 0.083, "longest_run": "Our DFT code, r²SCAN+D4 single point (8 atoms, 32 k-points, spin-polarised): 10 s on 4 vCPUs (Intel Xeon)"}, {"method": "r²SCAN+rVV10", "program": "our DFT code", "values": {"volume": 29.01, "a": 6.743, "b": 11.64, "c": 6.32, "β": 110.66}, "minus_measured": {"volume": -0.49, "a": -0.061, "b": -0.106, "c": 0.001, "β": -0.19}, "volume_above_measured_percent": -1.6, "vCPU_hours": 0.14, "longest_run": "Our DFT code, r²SCAN+rVV10 relaxation (8 atoms, 32 k-points, 8 steps): 15 s on 4 vCPUs (AMD EPYC)"}, {"method": "SCAN", "program": "VASP 6.6.1", "values": {"volume": 30.37, "a": 6.791, "b": 11.695, "c": 6.486, "β": 109.37}, "minus_measured": {"volume": 0.87, "a": -0.013, "b": -0.051, "c": 0.167, "β": -1.48}, "volume_above_measured_percent": 3.0}], "hybrid functionals": [{"method": "B3LYP", "program": "our DFT code", "caution": "Some of these results are doubtful; see the notes after them.", "values": {"volume": 44.97, "a": 6.98, "b": 12.091, "c": 8.85, "β": 105.56}, "minus_measured": {"volume": 15.47, "a": 0.176, "b": 0.345, "c": 2.531, "β": -5.29}, "volume_above_measured_percent": 52.5, "vCPU_hours": 2.4, "longest_run": "Our DFT code, B3LYP relaxation (8 atoms, 18 k-points, 18 steps): 6.2 min on 16 vCPUs (AMD EPYC)"}, {"method": "HSE06", "program": "our DFT code", "caution": "Some of these results are doubtful; see the notes after them.", "values": {"volume": 35.43, "a": 6.877, "b": 11.91, "c": 7.271, "β": 107.84}, "minus_measured": {"volume": 5.93, "a": 0.073, "b": 0.164, "c": 0.952, "β": -3.01}, "volume_above_measured_percent": 20.1, "vCPU_hours": 1.3, "longest_run": "Our DFT code, HSE06 relaxation (8 atoms, 18 k-points, 10 steps): 3.0 min on 16 vCPUs (Intel Xeon)"}, {"method": "HSE06+D3", "program": "our DFT code", "values": {"volume": 28.54, "a": 6.727, "b": 11.605, "c": 6.264, "β": 110.96}, "minus_measured": {"volume": -0.96, "a": -0.077, "b": -0.141, "c": -0.055, "β": 0.11}, "volume_above_measured_percent": -3.3, "vCPU_hours": 0.89, "longest_run": "Our DFT code, HSE06+D3 relaxation (8 atoms, 20 k-points, 6 steps): 2.2 min on 16 vCPUs (AMD EPYC)"}, {"method": "HSEsol", "program": "our DFT code", "values": {"volume": 32.1, "a": 6.792, "b": 11.742, "c": 6.795, "β": 108.6}, "minus_measured": {"volume": 2.6, "a": -0.012, "b": -0.004, "c": 0.476, "β": -2.25}, "volume_above_measured_percent": 8.8, "vCPU_hours": 0.9, "longest_run": "Our DFT code, HSEsol relaxation (8 atoms, 18 k-points, 9 steps): 2.1 min on 16 vCPUs (AMD EPYC)"}, {"method": "PBE0", "program": "our DFT code", "caution": "Some of these results are doubtful; see the notes after them.", "values": {"volume": 35.4, "a": 6.874, "b": 11.906, "c": 7.269, "β": 107.82}, "minus_measured": {"volume": 5.9, "a": 0.07, "b": 0.16, "c": 0.95, "β": -3.03}, "volume_above_measured_percent": 20.0, "vCPU_hours": 1.6, "longest_run": "Our DFT code, PBE0 relaxation (8 atoms, 18 k-points, 10 steps): 3.3 min on 16 vCPUs (Intel Xeon)"}, {"method": "r²SCAN0", "program": "our DFT code", "values": {"volume": 31.16, "a": 6.824, "b": 11.788, "c": 6.581, "β": 109.66}, "minus_measured": {"volume": 1.66, "a": 0.02, "b": 0.042, "c": 0.262, "β": -1.19}, "volume_above_measured_percent": 5.6, "vCPU_hours": 0.69, "longest_run": "Our DFT code, r²SCAN0 relaxation (8 atoms, 18 k-points, 4 steps): 70 s on 16 vCPUs (Intel Xeon)"}, {"method": "r²SCANh", "program": "our DFT code", "values": {"volume": 31.14, "a": 6.823, "b": 11.785, "c": 6.581, "β": 109.66}, "minus_measured": {"volume": 1.64, "a": 0.019, "b": 0.039, "c": 0.262, "β": -1.19}, "volume_above_measured_percent": 5.6, "vCPU_hours": 0.52, "longest_run": "Our DFT code, r²SCANh relaxation (8 atoms, 18 k-points, 4 steps): 61 s on 16 vCPUs (AMD EPYC)"}]}, "without_a_value": [{"methods": ["HSE06 in VASP"], "why": "Our set-up doesn't run it."}, {"methods": ["r²SCAN in ABINIT"], "why": "Our set-up doesn't run it."}, {"methods": ["r²SCAN-L in VASP"], "why": "Our set-up doesn't run it."}, {"methods": ["OFR2 in VASP"], "why": "Our set-up doesn't run it."}], "notes_on_the_results": {"notes_on_several_methods": [{"methods": ["AM05", "BLYP", "revPBE", "revTPSS", "B3LYP"], "note": "Its relaxation moved far from the starting structure, so its bonding may differ from the real crystal's."}, {"methods": ["AM05", "BLYP", "revPBE", "RPBE", "revTPSS", "B3LYP", "HSE06", "PBE0"], "note": "Its layers, chains or molecules are all but unbound in this functional, so its volume probably depends on where the relaxation stopped."}]}}